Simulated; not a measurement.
{"formula": "GdRh", "space_group": "Pm-3m", "property": "magnetic order and moments", "units": {}, "notes": ["A real order can be non-collinear, or repeat over a longer distance than any of the few arrangements that are calculated.", "The measured volume is a single paper's, mostly at room temperature, and other papers' can differ from it by 1 or 2%.", "The starting structure is a measured one from the Crystallography Open Database, with 2 atoms in the primitive cell.", "Each ground state has the lowest of a few collinear magnetic orders, which needn't be the real crystal's.", "A method without structure_from relaxed the crystal itself. Its time sums all of its runs on this crystal, with any search of magnetic orders. A method with structure_from starts from that ground state, whose runs its time leaves out, and so does one with relaxed_again_from, which then relaxes the crystal by its own method. Runs on elements and free atoms, which many crystals share, are mostly left out too. Machines differ, so like runs' times can differ severalfold. K-points are counted before symmetry."], "measured": [{"quantity": "magnetic order", "value": "ferromagnetic", "conditions": "at 4.2 K, by magnetic measurements", "source": "Dormann and Buschow, Journal of Applied Physics, 1976"}], "calculated": {"the local density approximation": [{"method": "LDA, among collinear orders", "program": "our DFT code", "qualified_as": {"magnetic order": "undecided"}, "values": {"magnetic order": "antiferromagnetic"}, "volume_above_measured_percent": -5.7, "vCPU_hours": 0.24, "longest_run": "Our DFT code, LDA relaxation (4 atoms, 2,744 k-points, spin-polarised, 6 steps): 31 s on 16 vCPUs (AMD EPYC)"}], "GGAs": [{"method": "AM05, among collinear orders", "program": "VASP 6.6.1", "qualified_as": {"magnetic order": "undecided"}, "values": {"magnetic order": "ferromagnetic"}, "volume_above_measured_percent": -2.6}, {"method": "BLYP, among collinear orders", "program": "our DFT code", "qualified_as": {"magnetic order": "undecided"}, "values": {"magnetic order": "antiferromagnetic"}, "volume_above_measured_percent": 7.6, "vCPU_hours": 0.19, "longest_run": "Our DFT code, BLYP single point with band energies (4 atoms, 2,662 k-points, bands at 249 k-points, spin-polarised): 38 s on 4 vCPUs (AMD EPYC)"}, {"method": "PBE, among collinear orders", "program": "VASP 6.6.1", "qualified_as": {"magnetic order": "undecided"}, "values": {"magnetic order": "ferromagnetic"}, "volume_above_measured_percent": 2.6}, {"method": "PBE, among collinear orders", "program": "our DFT code", "qualified_as": {"magnetic order": "undecided"}, "values": {"magnetic order": "ferromagnetic"}, "volume_above_measured_percent": 2.4, "vCPU_hours": 0.19, "longest_run": "Our DFT code, PBE relaxation (4 atoms, 2,744 k-points, spin-polarised, 4 steps): 22 s on 16 vCPUs (AMD EPYC)"}, {"method": "PBEsol, among collinear orders", "program": "our DFT code", "qualified_as": {"magnetic order": "undecided"}, "values": {"magnetic order": "ferromagnetic"}, "volume_above_measured_percent": -2.6, "vCPU_hours": 0.3, "longest_run": "Our DFT code, PBEsol relaxation (4 atoms, 2,744 k-points, spin-polarised, 6 steps): 48 s on 16 vCPUs (Intel Xeon)"}, {"method": "PBEsol, among collinear orders", "program": "VASP 6.6.1", "qualified_as": {"magnetic order": "undecided"}, "values": {"magnetic order": "ferromagnetic"}, "volume_above_measured_percent": -2.5}, {"method": "revPBE, among collinear orders", "program": "our DFT code", "qualified_as": {"magnetic order": "undecided"}, "values": {"magnetic order": "ferromagnetic"}, "volume_above_measured_percent": 4.6, "vCPU_hours": 0.23, "longest_run": "Our DFT code, revPBE relaxation (4 atoms, 2,744 k-points, spin-polarised, 4 steps): 29 s on 16 vCPUs (AMD EPYC)"}, {"method": "RPBE, among collinear orders", "program": "our DFT code", "qualified_as": {"magnetic order": "undecided"}, "values": {"magnetic order": "ferromagnetic"}, "volume_above_measured_percent": 5.5, "vCPU_hours": 0.2, "longest_run": "Our DFT code, RPBE relaxation (2 atoms, 5,488 k-points, spin-polarised, 4 steps): 29 s on 4 vCPUs (AMD EPYC)"}], "GGAs with dispersion forces": [{"method": "BEEF-vdW, among collinear orders", "program": "VASP 6.6.1", "qualified_as": {"magnetic order": "undecided"}, "values": {"magnetic order": "ferromagnetic"}, "volume_above_measured_percent": 4.8}, {"method": "optB86b-vdW, among collinear orders", "program": "VASP 6.6.1", "qualified_as": {"magnetic order": "undecided"}, "values": {"magnetic order": "ferromagnetic"}, "volume_above_measured_percent": -0.4}, {"method": "optB88-vdW, among collinear orders", "program": "VASP 6.6.1", "qualified_as": {"magnetic order": "undecided"}, "values": {"magnetic order": "ferromagnetic"}, "volume_above_measured_percent": 1.5}, {"method": "PBE+D3, among collinear orders", "program": "our DFT code", "qualified_as": {"magnetic order": "undecided"}, "values": {"magnetic order": "ferromagnetic"}, "volume_above_measured_percent": -1.9, "vCPU_hours": 0.22, "longest_run": "Our DFT code, PBE+D3 relaxation (4 atoms, 2,744 k-points, spin-polarised, 6 steps): 23 s on 16 vCPUs (AMD EPYC)"}, {"method": "rev-vdW-DF2, among collinear orders", "program": "VASP 6.6.1", "qualified_as": {"magnetic order": "undecided"}, "values": {"magnetic order": "ferromagnetic"}, "volume_above_measured_percent": 0.0}, {"method": "revPBE+D3, among collinear orders", "program": "our DFT code", "qualified_as": {"magnetic order": "undecided"}, "values": {"magnetic order": "ferromagnetic"}, "volume_above_measured_percent": -3.5, "vCPU_hours": 0.3, "longest_run": "Our DFT code, revPBE+D3 relaxation (4 atoms, 2,744 k-points, spin-polarised, 6 steps): 51 s on 16 vCPUs (AMD EPYC)"}, {"method": "rVV10, among collinear orders", "program": "VASP 6.6.1", "qualified_as": {"magnetic order": "undecided"}, "values": {"magnetic order": "ferromagnetic"}, "volume_above_measured_percent": 4.3}, {"method": "vdW-DF-cx, among collinear orders", "program": "VASP 6.6.1", "qualified_as": {"magnetic order": "undecided"}, "values": {"magnetic order": "ferromagnetic"}, "volume_above_measured_percent": -2.0}, {"method": "vdW-DF2, among collinear orders", "program": "VASP 6.6.1", "qualified_as": {"magnetic order": "undecided"}, "values": {"magnetic order": "ferromagnetic"}, "volume_above_measured_percent": 11.2}, {"method": "vdW-DF3-opt2, among collinear orders", "program": "VASP 6.6.1", "qualified_as": {"magnetic order": "undecided"}, "values": {"magnetic order": "ferromagnetic"}, "volume_above_measured_percent": -0.4}], "meta-GGAs": [{"method": "LAK, among collinear orders", "program": "VASP 6.6.1", "qualified_as": {"magnetic order": "its energy against the other sort of order wasn't established"}, "values": {"magnetic order": "ferrimagnetic"}, "volume_above_measured_percent": 9.0}, {"method": "r²SCAN+D3, among collinear orders", "program": "our DFT code", "values": {"magnetic order": "ferromagnetic"}, "volume_above_measured_percent": -0.9, "vCPU_hours": 0.96, "longest_run": "Our DFT code, r²SCAN+D3 relaxation (4 atoms, 2,662 k-points, spin-polarised, 7 steps): 2.0 min on 16 vCPUs (Intel Xeon)"}, {"method": "r²SCAN+D4, among collinear orders", "program": "our DFT code", "values": {"magnetic order": "ferromagnetic"}, "volume_above_measured_percent": -0.1, "vCPU_hours": 0.86, "longest_run": "Our DFT code, r²SCAN+D4 relaxation (4 atoms, 2,662 k-points, spin-polarised, 6 steps): 80 s on 16 vCPUs (AMD EPYC)"}, {"method": "r²SCAN+rVV10, among collinear orders", "program": "our DFT code", "values": {"magnetic order": "ferromagnetic"}, "volume_above_measured_percent": -0.5, "vCPU_hours": 1.2, "longest_run": "Our DFT code, r²SCAN+rVV10 relaxation (4 atoms, 2,662 k-points, spin-polarised, 7 steps): 84 s on 16 vCPUs (Intel Xeon)"}, {"method": "r²SCAN, among collinear orders", "program": "our DFT code", "values": {"magnetic order": "ferromagnetic"}, "volume_above_measured_percent": 1.1, "vCPU_hours": 0.92, "longest_run": "Our DFT code, r²SCAN single point (8 atoms, 432 k-points, spin-polarised, light settings): 83 s on 4 vCPUs (AMD EPYC)"}, {"method": "r²SCAN, among collinear orders", "program": "VASP 6.6.1", "values": {"magnetic order": "ferromagnetic"}, "volume_above_measured_percent": 1.1}, {"method": "r²SCAN, among collinear orders", "program": "ABINIT 10.8.3", "values": {"magnetic order": "ferromagnetic"}, "volume_above_measured_percent": 1.9}], "hybrid functionals": [{"method": "B3LYP, among a few collinear orders from r²SCAN's search", "program": "our DFT code", "qualified_as": {"magnetic order": "undecided"}, "notes": ["In a magnetic alloy or element, B3LYP has several states of the d orbitals, and one of lower symmetry may lie below this one. In our tests in HSE06 one did in four of eight such metals, by 0.04 to 0.21 eV per atom. Opposed spins can themselves lower the symmetry and reach such a state, so the difference between the two orders may be off by as much."], "values": {"magnetic order": "ferromagnetic"}, "volume_above_measured_percent": 5.9, "vCPU_hours": 8.4, "longest_run": "Our DFT code, B3LYP relaxation (4 atoms, 512 k-points, spin-polarised, 6 steps): 13 min on 16 vCPUs (AMD EPYC)"}, {"method": "HSE06+D3, among a few collinear orders from r²SCAN's search", "program": "our DFT code", "qualified_as": {"magnetic order": "undecided"}, "notes": ["In a magnetic alloy or element, HSE06+D3 has several states of the d orbitals, and one of lower symmetry may lie below this one. In our tests in HSE06 one did in four of eight such metals, by 0.04 to 0.21 eV per atom. Opposed spins can themselves lower the symmetry and reach such a state, so the difference between the two orders may be off by as much."], "values": {"magnetic order": "ferromagnetic"}, "volume_above_measured_percent": -4.2, "vCPU_hours": 8.6, "longest_run": "Our DFT code, HSE06+D3 relaxation (4 atoms, 512 k-points, spin-polarised, 5 steps): 13 min on 16 vCPUs (AMD EPYC)"}, {"method": "HSE06, among a few collinear orders from r²SCAN's search", "program": "our DFT code", "qualified_as": {"magnetic order": "undecided"}, "notes": ["In a magnetic alloy or element, HSE06 has several states of the d orbitals, and one of lower symmetry may lie below this one. In our tests in HSE06 one did in four of eight such metals, by 0.04 to 0.21 eV per atom. Opposed spins can themselves lower the symmetry and reach such a state, so the difference between the two orders may be off by as much."], "values": {"magnetic order": "ferromagnetic"}, "volume_above_measured_percent": 2.0, "vCPU_hours": 6.6, "longest_run": "Our DFT code, HSE06 relaxation (4 atoms, 512 k-points, spin-polarised, 4 steps): 11 min on 16 vCPUs (Intel Xeon)"}, {"method": "HSEsol, among a few collinear orders from r²SCAN's search", "program": "our DFT code", "qualified_as": {"magnetic order": "undecided"}, "notes": ["In a magnetic alloy or element, HSEsol has several states of the d orbitals, and one of lower symmetry may lie below this one. In our tests in HSE06 one did in four of eight such metals, by 0.04 to 0.21 eV per atom. Opposed spins can themselves lower the symmetry and reach such a state, so the difference between the two orders may be off by as much."], "values": {"magnetic order": "ferromagnetic"}, "volume_above_measured_percent": -1.5, "vCPU_hours": 7.8, "longest_run": "Our DFT code, HSEsol relaxation (4 atoms, 512 k-points, spin-polarised, 5 steps): 15 min on 16 vCPUs (Intel Xeon)"}, {"method": "PBE0, among a few collinear orders from r²SCAN's search", "program": "our DFT code", "qualified_as": {"magnetic order": "its energy against the other sort of order wasn't established"}, "values": {"magnetic order": "ferrimagnetic"}, "volume_above_measured_percent": 2.3, "vCPU_hours": 4.9, "longest_run": "Our DFT code, PBE0 single point (2 atoms, 1,024 k-points, spin-polarised): 3.2 min on 16 vCPUs (AMD EPYC)"}, {"method": "r²SCAN0, among a few collinear orders from r²SCAN's search", "program": "our DFT code", "qualified_as": {"magnetic order": "its energy against the other sort of order wasn't established"}, "values": {"magnetic order": "ferrimagnetic"}, "volume_above_measured_percent": 2.8, "vCPU_hours": 8.1, "longest_run": "Our DFT code, r²SCAN0 single point (4 atoms, 512 k-points, spin-polarised): 11 min on 16 vCPUs (AMD EPYC)"}, {"method": "r²SCANh, among a few collinear orders from r²SCAN's search", "program": "our DFT code", "qualified_as": {"magnetic order": "its energy against the other sort of order wasn't established"}, "values": {"magnetic order": "ferrimagnetic"}, "volume_above_measured_percent": 1.6, "vCPU_hours": 3.0, "longest_run": "Our DFT code, r²SCANh relaxation (2 atoms, 1,024 k-points, spin-polarised, 4 steps): 2.2 min on 16 vCPUs (AMD EPYC)"}]}, "without_a_value": [{"methods": ["SCAN in VASP"], "why": "Our set-up doesn't run it."}, {"methods": ["revTPSS in VASP"], "why": "Our set-up doesn't run it."}, {"methods": ["MS2 in VASP"], "why": "Our set-up doesn't run it."}, {"methods": ["r²SCAN-L in VASP"], "why": "Our set-up doesn't run it."}, {"methods": ["OFR2 in VASP"], "why": "Our set-up doesn't run it."}]}